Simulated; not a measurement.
{"formula": "CeRu4Sb12", "space_group": "Im-3", "property": "Sommerfeld coefficient", "units": {"Sommerfeld coefficient": "mJ/(mol K²)"}, "notes": ["A measured coefficient includes the enhancement of the electrons' mass by phonons and by spin fluctuations.", "A value from a ground state's bands leaves out spin–orbit coupling.", "The starting structure is a calculated one from the Materials Project, with 17 atoms in the primitive cell.", "Each ground state has the lowest of a few collinear magnetic orders, which needn't be the real crystal's.", "A method without structure_from relaxed the crystal itself. Its time sums all of its runs on this crystal, with any search of magnetic orders. A method with structure_from starts from that ground state, whose runs its time leaves out, and so does one with relaxed_again_from, which then relaxes the crystal by its own method. Runs on elements and free atoms, which many crystals share, are mostly left out too. Machines differ, so like runs' times can differ severalfold. K-points are counted before symmetry."], "measured": [{"quantity": "Sommerfeld coefficient", "value": 80, "conditions": "roughly", "source": "quoted by Okamura et al., arXiv:1103.0811, 2011"}], "calculated": {"the local density approximation": [{"method": "LDA's bands alone, averaged over about 0.1 eV", "program": "our DFT code", "qualified_as": {"Sommerfeld coefficient": "since those have a gap"}, "values": {"Sommerfeld coefficient": 0.0}, "minus_measured": {"Sommerfeld coefficient": -80.0}, "magnetic_order": "none", "vCPU_hours": 1.0, "longest_run": "Our DFT code, LDA single point (17 atoms, 32 k-points, spin-polarised, light settings): 93 s on 16 vCPUs (AMD EPYC)"}], "GGAs": [{"method": "PBE's bands alone, averaged over about 0.1 eV", "program": "our DFT code", "qualified_as": {"Sommerfeld coefficient": "since those have a gap"}, "values": {"Sommerfeld coefficient": 0.0}, "minus_measured": {"Sommerfeld coefficient": -80.0}, "magnetic_order": "antiferromagnetic", "vCPU_hours": 8.3, "longest_run": "Our DFT code, PBE single point (34 atoms, 16 k-points, spin-polarised, light settings): 5.8 min on 16 vCPUs (Intel Xeon)"}, {"method": "PBEsol's bands alone, averaged over about 0.1 eV", "program": "our DFT code", "qualified_as": {"Sommerfeld coefficient": "since those have a gap"}, "values": {"Sommerfeld coefficient": 0.0}, "minus_measured": {"Sommerfeld coefficient": -80.0}, "magnetic_order": "antiferromagnetic", "vCPU_hours": 9.5, "longest_run": "Our DFT code, PBEsol single point (34 atoms, 54 k-points, spin-polarised): 6.3 min on 16 vCPUs (Intel Xeon)"}, {"method": "revPBE's bands alone, averaged over about 0.1 eV", "program": "our DFT code", "qualified_as": {"Sommerfeld coefficient": "since those have a gap"}, "values": {"Sommerfeld coefficient": 0.0}, "minus_measured": {"Sommerfeld coefficient": -80.0}, "magnetic_order": "antiferromagnetic, undecided", "vCPU_hours": 15, "longest_run": "Our DFT code, revPBE single point (34 atoms, 64 k-points, spin-polarised, light settings): 12 min on 16 vCPUs (Intel Xeon)"}, {"method": "RPBE's bands alone, averaged over about 0.1 eV", "program": "our DFT code", "qualified_as": {"Sommerfeld coefficient": "since those have a gap"}, "values": {"Sommerfeld coefficient": 0.0}, "minus_measured": {"Sommerfeld coefficient": -80.0}, "magnetic_order": "antiferromagnetic, undecided", "vCPU_hours": 15, "longest_run": "Our DFT code, RPBE relaxation (34 atoms, 54 k-points, spin-polarised, 5 steps): 15 min on 16 vCPUs (Intel Xeon)"}], "GGAs with dispersion forces": [{"method": "PBE+D3's bands alone, averaged over about 0.1 eV", "program": "our DFT code", "qualified_as": {"Sommerfeld coefficient": "since those have a gap"}, "values": {"Sommerfeld coefficient": 0.0}, "minus_measured": {"Sommerfeld coefficient": -80.0}, "magnetic_order": "antiferromagnetic", "vCPU_hours": 10, "longest_run": "Our DFT code, PBE+D3 single point (34 atoms, 54 k-points, spin-polarised): 10 min on 16 vCPUs (AMD EPYC)"}, {"method": "revPBE+D3's bands alone, averaged over about 0.1 eV", "program": "our DFT code", "qualified_as": {"Sommerfeld coefficient": "since those have a gap"}, "values": {"Sommerfeld coefficient": 0.0}, "minus_measured": {"Sommerfeld coefficient": -80.0}, "magnetic_order": "antiferromagnetic", "vCPU_hours": 8.2, "longest_run": "Our DFT code, revPBE+D3 single point (34 atoms, 16 k-points, spin-polarised, light settings): 7.1 min on 16 vCPUs (Intel Xeon)"}], "meta-GGAs": [{"method": "r²SCAN's bands alone, averaged over about 0.1 eV", "program": "our DFT code", "qualified_as": {"Sommerfeld coefficient": "in its own antiferromagnetic order"}, "values": {"Sommerfeld coefficient": 12.4}, "minus_measured": {"Sommerfeld coefficient": -67.6}, "magnetic_order": "antiferromagnetic", "vCPU_hours": 8.7, "longest_run": "Our DFT code, r²SCAN single point (34 atoms, 64 k-points, spin-polarised, light settings): 9.3 min on 16 vCPUs (AMD EPYC)"}, {"method": "r²SCAN+D3's bands alone, averaged over about 0.1 eV", "program": "our DFT code", "qualified_as": {"Sommerfeld coefficient": "in its own antiferromagnetic order"}, "values": {"Sommerfeld coefficient": 11.2}, "minus_measured": {"Sommerfeld coefficient": -68.8}, "magnetic_order": "antiferromagnetic", "vCPU_hours": 14, "longest_run": "Our DFT code, r²SCAN+D3 single point with band energies (34 atoms, 108 k-points, bands at 32 k-points, spin-polarised): 10 min on 16 vCPUs (Intel Xeon)"}, {"method": "r²SCAN+D4's bands alone, averaged over about 0.1 eV", "program": "our DFT code", "qualified_as": {"Sommerfeld coefficient": "in its own antiferromagnetic order"}, "values": {"Sommerfeld coefficient": 11.6}, "minus_measured": {"Sommerfeld coefficient": -68.4}, "magnetic_order": "antiferromagnetic", "vCPU_hours": 8.8, "longest_run": "Our DFT code, r²SCAN+D4 single point (34 atoms, 108 k-points, spin-polarised): 7.5 min on 16 vCPUs (AMD EPYC)"}, {"method": "r²SCAN+rVV10's bands alone, averaged over about 0.1 eV", "program": "our DFT code", "qualified_as": {"Sommerfeld coefficient": "in its own antiferromagnetic order"}, "values": {"Sommerfeld coefficient": 11.4}, "minus_measured": {"Sommerfeld coefficient": -68.6}, "magnetic_order": "antiferromagnetic", "vCPU_hours": 8.1, "longest_run": "Our DFT code, r²SCAN+rVV10 single point (34 atoms, 64 k-points, spin-polarised, light settings): 5.5 min on 16 vCPUs (Intel Xeon)"}]}, "without_a_value": [{"methods": ["AM05 in VASP", "BEEF-vdW in VASP", "vdW-DF2 in VASP", "rev-vdW-DF2 in VASP", "optB88-vdW in VASP", "vdW-DF-cx in VASP", "vdW-DF3-opt2 in VASP", "LAK in VASP", "r²SCAN in VASP", "SCAN in VASP", "revTPSS in VASP", "MS2 in VASP", "OFR2 in VASP"], "why": "It gave no result. The electrons did not reach self-consistency."}]}